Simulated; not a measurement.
{"formula": "Fe2O3", "space_group": "R-3c", "property": "heat capacity and entropy", "units": {"heat capacity": "J/(K·mol of atoms)", "standard entropy": "J/(K·mol of atoms)"}, "notes": ["A measured heat capacity is at constant pressure, and so tends to lie above one at constant volume. It also includes any share of the spins and of the conduction electrons.", "A measured entropy includes any share of the spins and of the conduction electrons, and what expansion adds, which a value at a fixed volume leaves out.", "The starting structure is a measured one from the Crystallography Open Database, with 10 atoms in the primitive cell.", "The ground states with a U are in r²SCAN+U (U = 2.5 eV on Fe).", "Each ground state has the lowest of a few collinear magnetic orders, which needn't be the real crystal's.", "A method without structure_from relaxed the crystal itself. Its time sums all of its runs on this crystal, with any search of magnetic orders. A method with structure_from starts from that ground state, whose runs its time leaves out, and so does one with relaxed_again_from, which then relaxes the crystal by its own method. Runs on elements and free atoms, which many crystals share, are mostly left out too. Machines differ, so like runs' times can differ severalfold. K-points are counted before symmetry."], "measured": [{"quantity": "heat capacity", "value": 20.78, "conditions": "at 298.15 K, from a thermochemical table", "source": "quoted by the CRC Handbook of Chemistry and Physics, 2000"}, {"quantity": "standard entropy", "value": 17.46, "conditions": "give or take 0.4, at 298.15 K, from the measured heat capacity", "source": "Snow et al., The Journal of Chemical Thermodynamics, 2010"}], "calculated": {"learned potentials": [{"method": "PET-OMat, quasi-harmonic to first order, at constant pressure, on a structure that the potential relaxed and DFT didn't, at 300 K", "program": "the learned potential PET-OMat", "relaxed_again_from": "r²SCAN+U", "calculation": "quasi-harmonic phonons in a learned potential", "values": {"heat capacity": 20.1}, "minus_measured": {"heat capacity": -0.7}, "vCPU_hours": 0.064, "longest_run": "The learned potential PET-OMat, relaxation, and quasi-harmonic phonons in supercells (10-atom unit cell): 47 s on 4 vCPUs (AMD EPYC)"}], "GGAs": [{"method": "PBEsol, quasi-harmonic to first order, at constant pressure, with the electrons' part, if any, at 300 K, on the crystal relaxed again in that", "program": "The DFT code; the learned potential PET-OMat", "relaxed_again_from": "r²SCAN+U", "calculation": "quasi-harmonic phonons", "magnetic_order_of_its_ground_state": "antiferromagnetic", "notes": ["Learned potentials only chose its wavevectors and screened its stability."], "values": {"heat capacity": 20.1}, "minus_measured": {"heat capacity": -0.7}, "vCPU_hours": 4.1, "longest_run": "PBEsol single point (20 atoms, 320 k-points, spin-polarised): 78 s on 16 vCPUs (Intel Xeon)"}], "functionals with a Hubbard U": [{"method": "r²SCAN+U, quasi-harmonic to first order, at constant pressure, with the electrons' part, if any, at 300 K", "program": "The DFT code; the learned potential PET-OMat", "structure_from": "r²SCAN+U", "calculation": "quasi-harmonic phonons", "magnetic_order_of_its_ground_state": "antiferromagnetic", "notes": ["Learned potentials only chose its wavevectors and screened its stability."], "values": {"heat capacity": 19.4}, "minus_measured": {"heat capacity": -1.4}, "vCPU_hours": 2.2, "longest_run": "r²SCAN+U single point (20 atoms, 108 k-points, spin-polarised): 48 s on 16 vCPUs (Intel Xeon)"}]}, "without_a_value": [{"methods": ["quasi-harmonic phonons in a learned potential (potential: PET-MAD)"], "why": "Our set-up doesn't run it: PET-MAD learned from calculations without spin."}, {"methods": ["quasi-harmonic phonons in a learned potential (potential: PET-OMAD)"], "why": "Our set-up doesn't run it: PET-OMAD learned from calculations without spin."}]}